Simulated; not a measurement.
{"formula": "AgBr", "space_group": "Fm-3m", "property": "formation and cohesive energy", "units": {"formation energy": "eV per atom", "cohesive energy": "eV per atom"}, "notes": ["A measured enthalpy of formation is usually for about 298 K, and from the elements in their standard states. It includes zero-point motion and the heat that the compound and its elements take up from 0 K, which a calculated formation energy leaves out.", "The measured volume is a single paper's, mostly at room temperature, and other papers' can differ from it by 1 or 2%.", "The starting structure is a measured one from the Crystallography Open Database, with 2 atoms in the primitive cell.", "A method without structure_from relaxed the crystal itself. Its time sums all of its runs on this crystal, with any search of magnetic orders. A method with structure_from starts from that ground state, whose runs its time leaves out, and so does one with relaxed_again_from, which then relaxes the crystal by its own method. Runs on elements and free atoms, which many crystals share, are mostly left out too. Machines differ, so like runs' times can differ severalfold. K-points are counted before symmetry."], "measured": [{"quantity": "enthalpy of formation", "value": -0.52, "conditions": "at 298 K, from a thermochemical table, taken here to be of the form with space group Fm-3m", "source": "quoted by the CRC Handbook of Chemistry and Physics, 2000", "remark": "Measured enthalpies take bromine as liquid, and the calculation as solid."}, {"quantity": "cohesive energy", "value": 2.58, "conditions": "as an enthalpy, which we made from the first enthalpy of formation above and the elements' measured enthalpies of atomisation at 298 K", "source": "for the elements, Cox et al., CODATA Key Values for Thermodynamics, 1989", "remark": "Vibrations, and the free atoms' spin–orbit coupling, usually put such a value below the cohesive energy that is calculated without them, most of all with light or with heavy elements."}], "calculated": {"learned potentials": [{"method": "MACE-MPA-0 (a learned potential that was trained on PBE), at its own relaxed structure and not DFT's", "program": "UPET 0.3.1; MACE 0.3.16; ASE 3.30", "values": {"formation energy": -0.33}, "minus_measured": {"formation energy": 0.19}, "vCPU_hours": 0.3, "longest_run": "The learned potentials MACE-MPA-0, PET-MAD, PET-OMat and PET-OMATPES, relaxation in each (7 atoms): 33 s on 4 vCPUs (AMD EPYC)", "time_is_shared_with": ["PET-MAD", "PET-OMATPES", "PET-OMat"]}, {"method": "PET-MAD (a learned potential that was trained on r²SCAN), at its own relaxed structure and not DFT's", "program": "UPET 0.3.1; MACE 0.3.16; ASE 3.30", "values": {"formation energy": -0.445}, "minus_measured": {"formation energy": 0.075}, "vCPU_hours": 0.3, "longest_run": "The learned potentials MACE-MPA-0, PET-MAD, PET-OMat and PET-OMATPES, relaxation in each (7 atoms): 33 s on 4 vCPUs (AMD EPYC)", "time_is_shared_with": ["PET-OMATPES", "PET-OMat", "MACE-MPA-0"]}, {"method": "PET-OMat (a learned potential that was trained on PBE), at its own relaxed structure and not DFT's", "program": "UPET 0.3.1; MACE 0.3.16; ASE 3.30", "values": {"formation energy": -0.329}, "minus_measured": {"formation energy": 0.191}, "vCPU_hours": 0.3, "longest_run": "The learned potentials MACE-MPA-0, PET-MAD, PET-OMat and PET-OMATPES, relaxation in each (7 atoms): 33 s on 4 vCPUs (AMD EPYC)", "time_is_shared_with": ["PET-MAD", "PET-OMATPES", "MACE-MPA-0"]}, {"method": "PET-OMATPES (a learned potential that was trained on r²SCAN), at its own relaxed structure and not DFT's", "program": "UPET 0.3.1; MACE 0.3.16; ASE 3.30", "values": {"formation energy": -0.45}, "minus_measured": {"formation energy": 0.07}, "vCPU_hours": 0.3, "longest_run": "The learned potentials MACE-MPA-0, PET-MAD, PET-OMat and PET-OMATPES, relaxation in each (7 atoms): 33 s on 4 vCPUs (AMD EPYC)", "time_is_shared_with": ["PET-MAD", "PET-OMat", "MACE-MPA-0"]}], "the local density approximation": [{"method": "LDA", "program": "our DFT code", "notes": ["Its PAW files were made for PBE, and in tests two programs' LDA formation energies typically differed by 0.01 eV per atom, and by 0.02 in oxides."], "values": {"formation energy": -0.239}, "minus_measured": {"formation energy": 0.281}, "volume_above_measured_percent": -9.4, "vCPU_hours": 0.018, "longest_run": "Our DFT code, LDA single point (4 atoms, 256 k-points, spin-polarised, light settings): 5 s on 4 vCPUs (Intel Xeon)"}], "GGAs": [{"method": "AM05", "program": "VASP 6.6.1", "values": {"formation energy": -0.234}, "minus_measured": {"formation energy": 0.286}, "volume_above_measured_percent": -3.4}, {"method": "BLYP", "program": "our DFT code", "values": {"formation energy": -0.381}, "minus_measured": {"formation energy": 0.139}, "volume_above_measured_percent": 12.8, "vCPU_hours": 0.01, "longest_run": "Our DFT code, BLYP relaxation (2 atoms, 7×7×7 k-mesh, 5 steps): 2 s on 4 vCPUs (Intel Xeon)"}, {"method": "PBE", "program": "VASP 6.6.1", "values": {"formation energy": -0.316}, "minus_measured": {"formation energy": 0.204}, "volume_above_measured_percent": 3.6}, {"method": "PBE", "program": "our DFT code", "values": {"formation energy": -0.317}, "minus_measured": {"formation energy": 0.203}, "volume_above_measured_percent": 3.6, "vCPU_hours": 0.01, "longest_run": "Our DFT code, PBE relaxation (2 atoms, 7×7×7 k-mesh, 4 steps): 2 s on 4 vCPUs (Intel Xeon)"}, {"method": "PBEsol", "program": "our DFT code", "values": {"formation energy": -0.267}, "minus_measured": {"formation energy": 0.253}, "volume_above_measured_percent": -5.0, "vCPU_hours": 0.011, "longest_run": "Our DFT code, PBEsol relaxation (2 atoms, 7×7×7 k-mesh, 5 steps): 2 s on 4 vCPUs (Intel Xeon)"}, {"method": "PBEsol", "program": "VASP 6.6.1", "values": {"formation energy": -0.269}, "minus_measured": {"formation energy": 0.251}, "volume_above_measured_percent": -4.9}, {"method": "revPBE", "program": "our DFT code", "values": {"formation energy": -0.309}, "minus_measured": {"formation energy": 0.211}, "volume_above_measured_percent": 9.4, "vCPU_hours": 0.016, "longest_run": "Our DFT code, revPBE relaxation (2 atoms, 7×7×7 k-mesh, 3 steps): 4 s on 4 vCPUs (Intel Xeon)"}, {"method": "RPBE", "program": "our DFT code", "values": {"formation energy": -0.318}, "minus_measured": {"formation energy": 0.202}, "volume_above_measured_percent": 12.0, "vCPU_hours": 0.018, "longest_run": "Our DFT code, RPBE relaxation (2 atoms, 7×7×7 k-mesh, 6 steps): 7 s on 4 vCPUs (Intel Xeon)"}], "GGAs with dispersion forces": [{"method": "BEEF-vdW", "program": "VASP 6.6.1", "values": {"formation energy": -0.385}, "minus_measured": {"formation energy": 0.135}, "volume_above_measured_percent": 9.0}, {"method": "optB86b-vdW", "program": "VASP 6.6.1", "values": {"formation energy": -0.302}, "minus_measured": {"formation energy": 0.218}, "volume_above_measured_percent": -1.1}, {"method": "optB88-vdW", "program": "VASP 6.6.1", "values": {"formation energy": -0.343}, "minus_measured": {"formation energy": 0.177}, "volume_above_measured_percent": 1.6}, {"method": "PBE+D3", "program": "our DFT code", "values": {"formation energy": -0.282}, "minus_measured": {"formation energy": 0.238}, "volume_above_measured_percent": -2.1, "vCPU_hours": 0.011, "longest_run": "Our DFT code, PBE+D3 relaxation (2 atoms, 7×7×7 k-mesh, 4 steps): 2 s on 4 vCPUs (Intel Xeon)"}, {"method": "rev-vdW-DF2", "program": "VASP 6.6.1", "values": {"formation energy": -0.312}, "minus_measured": {"formation energy": 0.208}, "volume_above_measured_percent": -0.5}, {"method": "revPBE+D3", "program": "our DFT code", "values": {"formation energy": -0.265}, "minus_measured": {"formation energy": 0.255}, "volume_above_measured_percent": -3.1, "vCPU_hours": 0.021, "longest_run": "Our DFT code, revPBE+D3 relaxation (2 atoms, 7×7×7 k-mesh, 6 steps): 4 s on 4 vCPUs (Intel Xeon)"}, {"method": "rVV10", "program": "VASP 6.6.1", "values": {"formation energy": -0.336}, "minus_measured": {"formation energy": 0.184}, "volume_above_measured_percent": 3.7}, {"method": "vdW-DF-cx", "program": "VASP 6.6.1", "values": {"formation energy": -0.278}, "minus_measured": {"formation energy": 0.242}, "volume_above_measured_percent": -3.3}, {"method": "vdW-DF2", "program": "VASP 6.6.1", "values": {"formation energy": -0.455}, "minus_measured": {"formation energy": 0.065}, "volume_above_measured_percent": 14.6}, {"method": "vdW-DF3-opt2", "program": "VASP 6.6.1", "values": {"formation energy": -0.309}, "minus_measured": {"formation energy": 0.211}, "volume_above_measured_percent": -1.5}, {"method": "BEEF-vdW, with its ensemble's spread", "program": "VASP 6.6.1", "relaxed_again_from": "r²SCAN", "uncertainty_of_the_calculation": {"formation energy": 0.14}, "values": {"formation energy": -0.385}, "minus_measured": {"formation energy": 0.135}}], "meta-GGAs": [{"method": "LAK", "program": "VASP 6.6.1", "values": {"formation energy": -0.615}, "minus_measured": {"formation energy": -0.095}, "volume_above_measured_percent": 8.9}, {"method": "MS2", "program": "VASP 6.6.1", "values": {"formation energy": -0.235}, "minus_measured": {"formation energy": 0.285}, "volume_above_measured_percent": -0.8}, {"method": "OFR2", "program": "VASP 6.6.1", "notes": ["In our tests this functional took one or more elements, which it isn't run on, to energies that seem too low by over 0.1 eV per atom. A compound could do the same."], "values": {"formation energy": -0.347}, "minus_measured": {"formation energy": 0.173}, "volume_above_measured_percent": -3.8}, {"method": "revTPSS", "program": "VASP 6.6.1", "notes": ["In our tests this functional took one or more elements, which it isn't run on, to energies that seem too low by over 0.1 eV per atom. A compound could do the same."], "values": {"formation energy": -0.225}, "minus_measured": {"formation energy": 0.295}, "volume_above_measured_percent": -1.2}, {"method": "r²SCAN", "program": "our DFT code", "values": {"formation energy": -0.456, "cohesive energy": 2.56}, "minus_measured": {"formation energy": 0.064, "cohesive energy": -0.02}, "volume_above_measured_percent": 0.7, "vCPU_hours": 0.019, "longest_run": "Our DFT code, r²SCAN relaxation (2 atoms, 6×6×6 k-mesh, 4 steps): 4 s on 4 vCPUs (Intel Xeon 6975P-C)"}, {"method": "r²SCAN", "program": "VASP 6.6.1", "values": {"formation energy": -0.458, "cohesive energy": 2.55}, "minus_measured": {"formation energy": 0.062, "cohesive energy": -0.03}, "volume_above_measured_percent": 0.7}, {"method": "r²SCAN", "program": "ABINIT 10.8.3", "values": {"formation energy": -0.443}, "minus_measured": {"formation energy": 0.077}, "volume_above_measured_percent": 0.7}, {"method": "r²SCAN+D3", "program": "our DFT code", "values": {"formation energy": -0.432}, "minus_measured": {"formation energy": 0.088}, "volume_above_measured_percent": -1.7, "vCPU_hours": 0.014, "longest_run": "Our DFT code, r²SCAN+D3 single point (2 atoms, 6×6×6 k-mesh, spin-polarised): 2 s on 4 vCPUs (Intel Xeon)"}, {"method": "r²SCAN+D4", "program": "our DFT code", "values": {"formation energy": -0.444}, "minus_measured": {"formation energy": 0.076}, "volume_above_measured_percent": -1.0, "vCPU_hours": 0.018, "longest_run": "Our DFT code, r²SCAN+D4 relaxation (2 atoms, 6×6×6 k-mesh, 4 steps): 6 s on 4 vCPUs (Intel Xeon)"}, {"method": "r²SCAN+rVV10", "program": "our DFT code", "values": {"formation energy": -0.436, "cohesive energy": 2.76}, "minus_measured": {"formation energy": 0.084, "cohesive energy": 0.18}, "volume_above_measured_percent": -1.9, "vCPU_hours": 0.034, "longest_run": "Our DFT code, r²SCAN+rVV10 relaxation (2 atoms, 6×6×6 k-mesh, 6 steps): 11 s on 4 vCPUs (Intel Xeon)"}, {"method": "r²SCAN-L", "program": "VASP 6.6.1", "notes": ["In our tests this functional took one or more elements, which it isn't run on, to energies that seem too low by over 0.1 eV per atom. A compound could do the same."], "values": {"formation energy": -0.44}, "minus_measured": {"formation energy": 0.08}, "volume_above_measured_percent": 2.3}, {"method": "SCAN", "program": "VASP 6.6.1", "values": {"formation energy": -0.399}, "minus_measured": {"formation energy": 0.121}, "volume_above_measured_percent": -0.2}], "hybrid functionals": [{"method": "B3LYP", "program": "our DFT code", "values": {"formation energy": -0.523}, "minus_measured": {"formation energy": -0.003}, "volume_above_measured_percent": 10.4, "vCPU_hours": 0.1, "longest_run": "Our DFT code, B3LYP relaxation (2 atoms, 5×5×5 k-mesh, 4 steps): 10 s on 16 vCPUs (Intel Xeon)"}, {"method": "HSE06", "program": "our DFT code", "values": {"formation energy": -0.487}, "minus_measured": {"formation energy": 0.033}, "volume_above_measured_percent": 3.4, "vCPU_hours": 0.4, "longest_run": "Our DFT code, HSE06 relaxation (2 atoms, 5×5×5 k-mesh, 3 steps): 79 s on 16 vCPUs (Intel Xeon)"}, {"method": "HSE06", "program": "VASP 6.6.1", "values": {"formation energy": -0.487}, "minus_measured": {"formation energy": 0.033}, "volume_above_measured_percent": 3.5}, {"method": "HSE06+D3", "program": "our DFT code", "values": {"formation energy": -0.429}, "minus_measured": {"formation energy": 0.091}, "volume_above_measured_percent": -3.4, "vCPU_hours": 0.099, "longest_run": "Our DFT code, r²SCAN+rVV10 relaxation (2 atoms, 6×6×6 k-mesh, 6 steps): 11 s on 4 vCPUs (Intel Xeon)"}, {"method": "HSEsol", "program": "our DFT code", "values": {"formation energy": -0.454}, "minus_measured": {"formation energy": 0.066}, "volume_above_measured_percent": -3.1, "vCPU_hours": 0.52, "longest_run": "Our DFT code, HSEsol relaxation (2 atoms, 5×5×5 k-mesh, 4 steps): 1.8 min on 16 vCPUs (Intel Xeon)"}, {"method": "PBE0", "program": "our DFT code", "values": {"formation energy": -0.499}, "minus_measured": {"formation energy": 0.021}, "volume_above_measured_percent": 2.9, "vCPU_hours": 0.24, "longest_run": "Our DFT code, PBE0 relaxation (2 atoms, 5×5×5 k-mesh, 4 steps): 43 s on 16 vCPUs (Intel Xeon)"}, {"method": "r²SCAN0", "program": "our DFT code", "values": {"formation energy": -0.604}, "minus_measured": {"formation energy": -0.084}, "volume_above_measured_percent": 1.4, "vCPU_hours": 0.31, "longest_run": "Our DFT code, r²SCAN0 single point with band energies (2 atoms, 7×7×7 k-mesh, bands at 2 k-points): 38 s on 16 vCPUs (Intel Xeon)"}, {"method": "r²SCANh", "program": "our DFT code", "values": {"formation energy": -0.518}, "minus_measured": {"formation energy": 0.002}, "volume_above_measured_percent": 1.0, "vCPU_hours": 0.14, "longest_run": "Our DFT code, r²SCANh relaxation (2 atoms, 5×5×5 k-mesh, 3 steps): 22 s on 16 vCPUs (Intel Xeon)"}], "the RPA": [{"method": "RPA", "program": "VASP 6.6.1", "structure_from": "r²SCAN", "uncertainty_of_the_calculation": {"formation energy": 0.03, "cohesive energy": 0.07}, "notes": ["The RPA's orbitals, r²SCAN's and not PBEsol's, were chosen here partly because they matched measured energies and volumes slightly better, in tests that may have included this crystal."], "values": {"formation energy": -0.46, "cohesive energy": 2.41}, "minus_measured": {"formation energy": 0.06, "cohesive energy": -0.17}}], "quantum Monte Carlo and coupled clusters": [{"method": "AFQMC", "program": "Our DFT code; VASP 6.6.1", "structure_from": "r²SCAN", "uncertainty_of_the_calculation": {"cohesive energy": 0.06}, "notes": ["Our DFT code calculated the energy by auxiliary-field quantum Monte Carlo (AFQMC) for the structure that r²SCAN relaxed, in a supercell of 8 atoms at one k-point, with a basis made from PBEsol's orbitals. VASP carried it to the infinite crystal by the random-phase approximation (RPA) on Hartree–Fock orbitals."], "values": {"cohesive energy": 2.65}, "minus_measured": {"cohesive energy": 0.07}}, {"method": "diffusion Monte Carlo", "program": "QMCPACK 4.4.0; Quantum ESPRESSO 7.5", "structure_from": "r²SCAN", "uncertainty_of_the_calculation": {"cohesive energy": 0.08}, "notes": ["In our tests, compounds of Cu, Ag and Au were bound too weakly, by up to 0.6 eV for each such atom, so the cohesive energy of AgBr may be up to 0.30 eV per atom too low, beyond its error.", "Spin–orbit coupling, which is left out, lowers the free atoms by about 0.08 eV per atom, by measured or calculated levels, so the cohesive energy of AgBr is too high by up to about that much, here and in a functional alike."], "values": {"cohesive energy": 2.58}, "minus_measured": {"cohesive energy": 0.0}}]}}